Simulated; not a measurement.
{"formula": "AuI", "space_group": "P4_2/ncm", "property": "formation and cohesive energy", "units": {"formation energy": "eV per atom", "cohesive energy": "eV per atom"}, "notes": ["A measured enthalpy of formation is usually for about 298 K, and from the elements in their standard states. It includes zero-point motion and the heat that the compound and its elements take up from 0 K, which a calculated formation energy leaves out.", "The measured volume is a single paper's, mostly at room temperature, and other papers' can differ from it by 1 or 2%.", "The starting structure is a measured one from the Crystallography Open Database, with 8 atoms in the primitive cell.", "A method without structure_from relaxed the crystal itself. Its time sums all of its runs on this crystal, with any search of magnetic orders. A method with structure_from starts from that ground state, whose runs its time leaves out, and so does one with relaxed_again_from, which then relaxes the crystal by its own method. Runs on elements and free atoms, which many crystals share, are mostly left out too. Machines differ, so like runs' times can differ severalfold. K-points are counted before symmetry."], "caution": "Some of these results are doubtful; see the notes after them.", "measured": [{"quantity": "enthalpy of formation", "value": 0, "conditions": "at 298 K, taken here to be of the form with space group P4_2/ncm", "source": "quoted by the CRC Handbook of Chemistry and Physics, 2000"}, {"quantity": "cohesive energy", "value": 2.45, "conditions": "as an enthalpy, which we made from the first enthalpy of formation above and the elements' measured enthalpies of atomisation at 298 K", "source": "for the elements, Li, A Compendium of Geochemistry, 2000, Table I-2, mostly from the NBS tables of 1982; Cox et al., CODATA Key Values for Thermodynamics, 1989", "remark": "Vibrations, and the free atoms' spin–orbit coupling, usually put such a value below the cohesive energy that is calculated without them, most of all with light or with heavy elements."}], "calculated": {"learned potentials": [{"method": "MACE-MPA-0 (a learned potential that was trained on PBE), at its own relaxed structure and not DFT's", "program": "UPET 0.3.1; MACE 0.3.16; ASE 3.30", "values": {"formation energy": -0.079}, "minus_measured": {"formation energy": -0.079}, "vCPU_hours": 0.57, "longest_run": "The learned potentials MACE-MPA-0, PET-MAD, PET-OMat and PET-OMATPES, relaxation in each (3 atoms): 88 s on 4 vCPUs (Intel Xeon)", "time_is_shared_with": ["PET-MAD", "PET-OMATPES", "PET-OMat"]}, {"method": "PET-MAD (a learned potential that was trained on r²SCAN), at its own relaxed structure and not DFT's", "program": "UPET 0.3.1; MACE 0.3.16; ASE 3.30", "values": {"formation energy": -0.082}, "minus_measured": {"formation energy": -0.082}, "vCPU_hours": 0.57, "longest_run": "The learned potentials MACE-MPA-0, PET-MAD, PET-OMat and PET-OMATPES, relaxation in each (3 atoms): 88 s on 4 vCPUs (Intel Xeon)", "time_is_shared_with": ["PET-OMATPES", "PET-OMat", "MACE-MPA-0"]}, {"method": "PET-OMat (a learned potential that was trained on PBE), at its own relaxed structure and not DFT's", "program": "UPET 0.3.1; MACE 0.3.16; ASE 3.30", "values": {"formation energy": -0.083}, "minus_measured": {"formation energy": -0.083}, "vCPU_hours": 0.57, "longest_run": "The learned potentials MACE-MPA-0, PET-MAD, PET-OMat and PET-OMATPES, relaxation in each (3 atoms): 88 s on 4 vCPUs (Intel Xeon)", "time_is_shared_with": ["PET-MAD", "PET-OMATPES", "MACE-MPA-0"]}, {"method": "PET-OMATPES (a learned potential that was trained on r²SCAN), at its own relaxed structure and not DFT's", "program": "UPET 0.3.1; MACE 0.3.16; ASE 3.30", "values": {"formation energy": -0.091}, "minus_measured": {"formation energy": -0.091}, "vCPU_hours": 0.57, "longest_run": "The learned potentials MACE-MPA-0, PET-MAD, PET-OMat and PET-OMATPES, relaxation in each (3 atoms): 88 s on 4 vCPUs (Intel Xeon)", "time_is_shared_with": ["PET-MAD", "PET-OMat", "MACE-MPA-0"]}], "the local density approximation": [{"method": "LDA", "program": "our DFT code", "notes": ["Its PAW files were made for PBE, and in tests two programs' LDA formation energies typically differed by 0.01 eV per atom, and by 0.02 in oxides."], "values": {"formation energy": 0.042}, "minus_measured": {"formation energy": 0.042}, "volume_above_measured_percent": -10.1, "vCPU_hours": 0.091, "longest_run": "Our DFT code, LDA relaxation (8 atoms, 243 k-points, 4 steps): 14 s on 4 vCPUs (AMD EPYC)"}], "GGAs": [{"method": "BLYP", "program": "our DFT code", "caution": "Some of these results are doubtful; see the notes after them.", "values": {"formation energy": -0.226}, "minus_measured": {"formation energy": -0.226}, "volume_above_measured_percent": 185.1, "vCPU_hours": 0.21, "longest_run": "Our DFT code, BLYP relaxation (8 atoms, 32 k-points, 26 steps): 77 s on 4 vCPUs (AMD EPYC)"}, {"method": "PBE", "program": "VASP 6.6.1", "caution": "Some of these results are doubtful; see the notes after them.", "values": {"formation energy": -0.076}, "minus_measured": {"formation energy": -0.076}, "volume_above_measured_percent": 21.6}, {"method": "PBE", "program": "our DFT code", "caution": "Some of these results are doubtful; see the notes after them.", "values": {"formation energy": -0.072}, "minus_measured": {"formation energy": -0.072}, "volume_above_measured_percent": 20.3, "vCPU_hours": 0.088, "longest_run": "Our DFT code, PBE relaxation (8 atoms, 128 k-points, 5 steps): 18 s on 4 vCPUs (AMD EPYC)"}, {"method": "PBEsol", "program": "our DFT code", "values": {"formation energy": 0.013}, "minus_measured": {"formation energy": 0.013}, "volume_above_measured_percent": -3.5, "vCPU_hours": 0.073, "longest_run": "Our DFT code, PBEsol relaxation (8 atoms, 243 k-points, 4 steps): 17 s on 4 vCPUs (AMD EPYC)"}, {"method": "PBEsol", "program": "VASP 6.6.1", "values": {"formation energy": 0.011}, "minus_measured": {"formation energy": 0.011}, "volume_above_measured_percent": -3.3}, {"method": "revPBE", "program": "our DFT code", "caution": "Some of these results are doubtful; see the notes after them.", "values": {"formation energy": -0.152}, "minus_measured": {"formation energy": -0.152}, "volume_above_measured_percent": 95.8, "vCPU_hours": 0.082, "longest_run": "Our DFT code, revPBE relaxation (8 atoms, 32 k-points, 14 steps): 26 s on 4 vCPUs (AMD EPYC)"}, {"method": "RPBE", "program": "our DFT code", "caution": "Some of these results are doubtful; see the notes after them.", "values": {"formation energy": -0.182}, "minus_measured": {"formation energy": -0.182}, "volume_above_measured_percent": 78.0, "vCPU_hours": 0.096, "longest_run": "Our DFT code, RPBE relaxation (8 atoms, 32 k-points, 12 steps): 20 s on 4 vCPUs (AMD EPYC)"}], "GGAs with dispersion forces": [{"method": "BEEF-vdW", "program": "VASP 6.6.1", "caution": "Some of these results are doubtful; see the notes after them.", "values": {"formation energy": -0.118}, "minus_measured": {"formation energy": -0.118}, "volume_above_measured_percent": 29.7}, {"method": "optB86b-vdW", "program": "VASP 6.6.1", "values": {"formation energy": 0.008}, "minus_measured": {"formation energy": 0.008}, "volume_above_measured_percent": -1.6}, {"method": "optB88-vdW", "program": "VASP 6.6.1", "values": {"formation energy": -0.029}, "minus_measured": {"formation energy": -0.029}, "volume_above_measured_percent": 1.8}, {"method": "PBE+D3", "program": "our DFT code", "values": {"formation energy": 0.041}, "minus_measured": {"formation energy": 0.041}, "volume_above_measured_percent": -3.3, "vCPU_hours": 0.061, "longest_run": "Our DFT code, PBE+D3 relaxation (8 atoms, 144 k-points, 4 steps): 13 s on 4 vCPUs (AMD EPYC)"}, {"method": "rev-vdW-DF2", "program": "VASP 6.6.1", "values": {"formation energy": -0.003}, "minus_measured": {"formation energy": -0.003}, "volume_above_measured_percent": -0.8}, {"method": "revPBE+D3", "program": "our DFT code", "values": {"formation energy": 0.097}, "minus_measured": {"formation energy": 0.097}, "volume_above_measured_percent": -6.3, "vCPU_hours": 0.088, "longest_run": "Our DFT code, revPBE+D3 relaxation (8 atoms, 243 k-points, 6 steps): 19 s on 4 vCPUs (AMD EPYC)"}, {"method": "rVV10", "program": "VASP 6.6.1", "values": {"formation energy": -0.017}, "minus_measured": {"formation energy": -0.017}, "volume_above_measured_percent": 2.1}, {"method": "vdW-DF-cx", "program": "VASP 6.6.1", "values": {"formation energy": 0.036}, "minus_measured": {"formation energy": 0.036}, "volume_above_measured_percent": -4.5}, {"method": "vdW-DF2", "program": "VASP 6.6.1", "caution": "Some of these results are doubtful; see the notes after them.", "values": {"formation energy": -0.157}, "minus_measured": {"formation energy": -0.157}, "volume_above_measured_percent": 23.7}, {"method": "vdW-DF3-opt2", "program": "VASP 6.6.1", "values": {"formation energy": 0.002}, "minus_measured": {"formation energy": 0.002}, "volume_above_measured_percent": -2.3}, {"method": "BEEF-vdW, with its ensemble's spread", "program": "VASP 6.6.1", "relaxed_again_from": "r²SCAN+rVV10", "uncertainty_of_the_calculation": {"formation energy": 0.11}, "values": {"formation energy": -0.118}, "minus_measured": {"formation energy": -0.118}}], "meta-GGAs": [{"method": "LAK", "program": "VASP 6.6.1", "caution": "Some of these results are doubtful; see the notes after them.", "values": {"formation energy": -0.232}, "minus_measured": {"formation energy": -0.232}, "volume_above_measured_percent": 18.7}, {"method": "MS2", "program": "VASP 6.6.1", "values": {"formation energy": 0.038}, "minus_measured": {"formation energy": 0.038}, "volume_above_measured_percent": 1.1}, {"method": "OFR2", "program": "VASP 6.6.1", "notes": ["In our tests this functional took one or more elements, which it isn't run on, to energies that seem too low by over 0.1 eV per atom. A compound could do the same."], "values": {"formation energy": -0.034}, "minus_measured": {"formation energy": -0.034}, "volume_above_measured_percent": -1.4}, {"method": "revTPSS", "program": "VASP 6.6.1", "notes": ["In our tests this functional took one or more elements, which it isn't run on, to energies that seem too low by over 0.1 eV per atom. A compound could do the same."], "values": {"formation energy": 0.066}, "minus_measured": {"formation energy": 0.066}, "volume_above_measured_percent": 2.6}, {"method": "r²SCAN", "program": "our DFT code", "values": {"formation energy": -0.088, "cohesive energy": 2.43}, "minus_measured": {"formation energy": -0.088, "cohesive energy": -0.02}, "volume_above_measured_percent": 6.5, "vCPU_hours": 0.094, "longest_run": "Our DFT code, r²SCAN relaxation (8 atoms, 144 k-points, 5 steps): 25 s on 4 vCPUs (AMD EPYC)"}, {"method": "r²SCAN", "program": "VASP 6.6.1", "values": {"formation energy": -0.094, "cohesive energy": 2.41}, "minus_measured": {"formation energy": -0.094, "cohesive energy": -0.04}, "volume_above_measured_percent": 6.8}, {"method": "r²SCAN", "program": "ABINIT 10.8.3", "values": {"formation energy": -0.061}, "minus_measured": {"formation energy": -0.061}, "volume_above_measured_percent": 5.6}, {"method": "r²SCAN+D3", "program": "our DFT code", "values": {"formation energy": -0.033}, "minus_measured": {"formation energy": -0.033}, "volume_above_measured_percent": -0.5, "vCPU_hours": 0.086, "longest_run": "Our DFT code, r²SCAN+D3 relaxation (8 atoms, 144 k-points, 5 steps): 22 s on 4 vCPUs (AMD EPYC)"}, {"method": "r²SCAN+D4", "program": "our DFT code", "values": {"formation energy": -0.051}, "minus_measured": {"formation energy": -0.051}, "volume_above_measured_percent": 1.1, "vCPU_hours": 0.083, "longest_run": "Our DFT code, r²SCAN+D4 relaxation (8 atoms, 144 k-points, 4 steps): 20 s on 4 vCPUs (AMD EPYC)"}, {"method": "r²SCAN+rVV10", "program": "our DFT code", "values": {"formation energy": -0.029, "cohesive energy": 2.66}, "minus_measured": {"formation energy": -0.029, "cohesive energy": 0.21}, "volume_above_measured_percent": -1.8, "vCPU_hours": 0.1, "longest_run": "Our DFT code, r²SCAN+rVV10 single point (8 atoms, 32 k-points, spin-polarised): 15 s on 4 vCPUs (AMD EPYC)"}, {"method": "r²SCAN-L", "program": "VASP 6.6.1", "notes": ["In our tests this functional took one or more elements, which it isn't run on, to energies that seem too low by over 0.1 eV per atom. A compound could do the same."], "values": {"formation energy": -0.093}, "minus_measured": {"formation energy": -0.093}, "volume_above_measured_percent": 8.8}, {"method": "SCAN", "program": "VASP 6.6.1", "values": {"formation energy": -0.067}, "minus_measured": {"formation energy": -0.067}, "volume_above_measured_percent": 2.8}, {"method": "r²SCAN+rVV10, corrected for spin–orbit coupling", "program": "our DFT code", "structure_from": "r²SCAN+rVV10", "spin_orbit_shift_from": {"formation energy": "r²SCAN+rVV10+SOC in our DFT code", "cohesive energy": "r²SCAN+rVV10+SOC in our DFT code"}, "values": {"formation energy": 0.005}, "minus_measured": {"formation energy": 0.005}, "vCPU_hours": 0.058, "longest_run": "Our DFT code, r²SCAN+rVV10+SOC single point with band energies (8 atoms, 32 k-points, bands at 11 k-points): 7 s on 16 vCPUs (Intel Xeon)"}, {"method": "r²SCAN, corrected for spin–orbit coupling", "program": "our DFT code", "structure_from": "r²SCAN", "spin_orbit_shift_from": {"formation energy": "r²SCAN+SOC in our DFT code", "cohesive energy": "r²SCAN+SOC in our DFT code"}, "values": {"formation energy": -0.051}, "minus_measured": {"formation energy": -0.051}, "vCPU_hours": 0.049, "longest_run": "Our DFT code, r²SCAN+SOC single point with band energies (8 atoms, 32 k-points, bands at 11 k-points): 20 s on 4 vCPUs (AMD EPYC)"}], "hybrid functionals": [{"method": "B3LYP", "program": "our DFT code", "caution": "Some of these results are doubtful; see the notes after them.", "values": {"formation energy": -0.278}, "minus_measured": {"formation energy": -0.278}, "volume_above_measured_percent": 149.9, "vCPU_hours": 1.1, "longest_run": "Our DFT code, B3LYP relaxation (8 atoms, 18 k-points, 19 steps): 2.0 min on 16 vCPUs (Intel Xeon)"}, {"method": "HSE06", "program": "our DFT code", "caution": "Some of these results are doubtful; see the notes after them.", "values": {"formation energy": -0.149}, "minus_measured": {"formation energy": -0.149}, "volume_above_measured_percent": 26.9, "vCPU_hours": 0.6, "longest_run": "Our DFT code, HSE06 relaxation (8 atoms, 18 k-points, 7 steps): 41 s on 16 vCPUs (AMD EPYC)"}, {"method": "HSE06", "program": "VASP 6.6.1", "caution": "Some of these results are doubtful; see the notes after them.", "values": {"formation energy": -0.151}, "minus_measured": {"formation energy": -0.151}, "volume_above_measured_percent": 28.4}, {"method": "HSE06+D3", "program": "our DFT code", "values": {"formation energy": 0.019}, "minus_measured": {"formation energy": 0.019}, "volume_above_measured_percent": -4.5, "vCPU_hours": 0.37, "longest_run": "Our DFT code, HSE06+D3 relaxation (8 atoms, 18 k-points, 5 steps): 27 s on 16 vCPUs (AMD EPYC)"}, {"method": "HSEsol", "program": "our DFT code", "values": {"formation energy": -0.077}, "minus_measured": {"formation energy": -0.077}, "volume_above_measured_percent": 2.5, "vCPU_hours": 1.9, "longest_run": "Our DFT code, HSEsol relaxation (8 atoms, 18 k-points, 9 steps): 5.5 min on 16 vCPUs (Intel Xeon)"}, {"method": "PBE0", "program": "our DFT code", "caution": "Some of these results are doubtful; see the notes after them.", "values": {"formation energy": -0.16}, "minus_measured": {"formation energy": -0.16}, "volume_above_measured_percent": 26.5, "vCPU_hours": 0.6, "longest_run": "Our DFT code, PBE0 relaxation (8 atoms, 18 k-points, 6 steps): 39 s on 16 vCPUs (AMD EPYC)"}, {"method": "r²SCAN0", "program": "our DFT code", "values": {"formation energy": -0.178}, "minus_measured": {"formation energy": -0.178}, "volume_above_measured_percent": 10.9, "vCPU_hours": 0.37, "longest_run": "Our DFT code, r²SCAN0 relaxation (8 atoms, 18 k-points, 6 steps): 36 s on 16 vCPUs (Intel Xeon)"}, {"method": "r²SCANh", "program": "our DFT code", "values": {"formation energy": -0.125}, "minus_measured": {"formation energy": -0.125}, "volume_above_measured_percent": 8.5, "vCPU_hours": 0.38, "longest_run": "Our DFT code, r²SCANh relaxation (8 atoms, 18 k-points, 5 steps): 41 s on 16 vCPUs (AMD EPYC)"}, {"method": "HSE06, corrected for spin–orbit coupling", "program": "our DFT code", "structure_from": "HSE06", "spin_orbit_shift_from": {"formation energy": "r²SCAN+SOC in our DFT code"}, "caution": "Some of these results are doubtful; see the notes after them.", "values": {"formation energy": -0.105}, "minus_measured": {"formation energy": -0.105}, "vCPU_hours": 0.35, "longest_run": "Our DFT code, HSE06+SOC single point (8 atoms, 16 k-points): 62 s on 16 vCPUs (Intel Xeon)"}], "the RPA": [{"method": "RPA", "program": "VASP 6.6.1", "structure_from": "r²SCAN+rVV10", "uncertainty_of_the_calculation": {"formation energy": 0.04, "cohesive energy": 0.07}, "notes": ["The RPA's orbitals, r²SCAN's and not PBEsol's, were chosen here partly because they matched measured energies and volumes slightly better, in tests that may have included this crystal."], "values": {"formation energy": -0.04, "cohesive energy": 2.27}, "minus_measured": {"formation energy": -0.04, "cohesive energy": -0.18}}], "quantum Monte Carlo and coupled clusters": [{"method": "AFQMC", "program": "Our DFT code; VASP 6.6.1", "structure_from": "r²SCAN+rVV10", "uncertainty_of_the_calculation": {"cohesive energy": 0.11}, "notes": ["Our DFT code calculated the energy by auxiliary-field quantum Monte Carlo (AFQMC) for the structure that r²SCAN+rVV10 relaxed, in a supercell of 16 atoms at one k-point, with a basis made from PBEsol's orbitals. VASP carried it to the infinite crystal by the random-phase approximation (RPA) on Hartree–Fock orbitals."], "values": {"cohesive energy": 2.53}, "minus_measured": {"cohesive energy": 0.08}}, {"method": "diffusion Monte Carlo", "program": "QMCPACK 4.4.0; Quantum ESPRESSO 7.5", "structure_from": "r²SCAN+rVV10", "uncertainty_of_the_calculation": {"cohesive energy": 0.09}, "notes": ["In our tests, compounds of Cu, Ag and Au were bound too weakly, by up to 0.6 eV for each such atom, so the cohesive energy of AuI may be up to 0.30 eV per atom too low, beyond its error.", "Spin–orbit coupling, which is left out, lowers the free atoms by about 0.16 eV per atom, by measured or calculated levels, so the cohesive energy of AuI is too high by up to about that much, here and in a functional alike."], "values": {"cohesive energy": 2.3}, "minus_measured": {"cohesive energy": -0.15}}]}, "without_a_value": [{"methods": ["AM05 in VASP"], "why": "It gave no result. The electrons did not reach self-consistency."}], "notes_on_the_results": {"notes_on_several_methods": [{"methods": ["BLYP", "revPBE", "RPBE", "BEEF-vdW", "vdW-DF2", "LAK", "B3LYP"], "note": "Its relaxation moved far from the starting structure, so its bonding may differ from the real crystal's."}, {"methods": ["BLYP", "PBE", "revPBE", "RPBE", "B3LYP", "HSE06", "PBE0", "HSE06, corrected for spin–orbit coupling"], "note": "Its layers, chains or molecules are all but unbound in this functional, so its volume probably depends on where the relaxation stopped."}]}}